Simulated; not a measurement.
{"formula": "YMnO3", "space_group": "P6_3cm", "property": "magnetic order and moments", "units": {"spin moment of Mn": "μB"}, "notes": ["A real order can be non-collinear, or repeat over a longer distance than any of the few arrangements that are calculated.", "An ordered moment that is measured by neutrons includes the orbital part, and in an antiferromagnet is lowered by zero-point fluctuations of the spins, while a calculated one is the spin within a sphere.", "An atom's calculated moment is the spin within a sphere whose radius is about 0.4 of its shortest bond. That isn't what is measured: in an ionic crystal it leaves out part of the ion's spin, a tenth in one test. So no difference from a measured moment is worked out.", "A calculated order is given here only by its sort, so an antiferromagnetic one may have another pattern than the measured one.", "The measured volume is a single paper's, mostly at room temperature, and other papers' can differ from it by 1 or 2%.", "A ground state's magnetic order is among collinear orders.", "A ground state's spin moment of Mn is of the spin within an atomic sphere.", "A hybrid's magnetic order is among a few collinear orders from r²SCAN's search.", "The starting structure is a measured one from the Crystallography Open Database, with 30 atoms in the primitive cell.", "The ground states with a U are in r²SCAN+U (U = 1.7 eV on Mn) and PBE+U (U = 3.9 eV on Mn).", "Each ground state has the lowest of a few collinear magnetic orders, which needn't be the real crystal's.", "A method without structure_from relaxed the crystal itself. Its time sums all of its runs on this crystal, with any search of magnetic orders. A method with structure_from starts from that ground state, whose runs its time leaves out, and so does one with relaxed_again_from, which then relaxes the crystal by its own method. Runs on elements and free atoms, which many crystals share, are mostly left out too. Machines differ, so like runs' times can differ severalfold. K-points are counted before symmetry."], "measured": [{"quantity": "magnetic order", "value": "antiferromagnetic", "conditions": "in a 120° pattern in the basal plane, by neutron diffraction, on a powder, at low temperature", "source": "quoted by Sato et al., arXiv:cond-mat/0304441, 2003"}, {"quantity": "ordered moment of Mn", "value": 3.09, "conditions": "at 1.5 K, by neutron diffraction, on a powder", "source": "Janoschek et al., arXiv:cond-mat/0509413, 2005"}], "calculated": {"the local density approximation": [{"method": "LDA", "program": "our DFT code", "qualified_as": {"magnetic order": "undecided"}, "values": {"magnetic order": "antiferromagnetic", "spin moment of Mn": 2.91}, "volume_above_measured_percent": -5.9, "vCPU_hours": 6.4, "longest_run": "Our DFT code, LDA single point with band energies (30 atoms, 144 k-points, bands at 208 k-points, spin-polarised): 4.8 min on 16 vCPUs (Intel Xeon)"}], "GGAs": [{"method": "BLYP", "program": "our DFT code", "values": {"magnetic order": "antiferromagnetic", "spin moment of Mn": 3.03}, "volume_above_measured_percent": 4.2, "vCPU_hours": 7.9, "longest_run": "Our DFT code, BLYP single point with band energies (60 atoms, 72 k-points, bands at 53 k-points, spin-polarised): 3.2 min on 16 vCPUs (AMD EPYC)"}, {"method": "PBE", "program": "VASP 6.6.1", "qualified_as": {"magnetic order": "undecided"}, "values": {"magnetic order": "antiferromagnetic", "spin moment of Mn": 3.06}, "volume_above_measured_percent": 1.2}, {"method": "PBE", "program": "our DFT code", "qualified_as": {"magnetic order": "undecided"}, "values": {"magnetic order": "antiferromagnetic", "spin moment of Mn": 3.06}, "volume_above_measured_percent": 1.1, "vCPU_hours": 5.6, "longest_run": "Our DFT code, PBE single point with band energies (30 atoms, 144 k-points, bands at 210 k-points, spin-polarised): 2.9 min on 16 vCPUs (AMD EPYC)"}, {"method": "PBEsol", "program": "our DFT code", "qualified_as": {"magnetic order": "undecided"}, "values": {"magnetic order": "antiferromagnetic", "spin moment of Mn": 3.0}, "volume_above_measured_percent": -2.7, "vCPU_hours": 6.7, "longest_run": "Our DFT code, PBEsol single point with band energies (30 atoms, 144 k-points, bands at 210 k-points, spin-polarised): 3.3 min on 16 vCPUs (Intel Xeon)"}, {"method": "PBEsol", "program": "VASP 6.6.1", "qualified_as": {"magnetic order": "undecided"}, "values": {"magnetic order": "ferrimagnetic", "spin moment of Mn": 3.0}, "volume_above_measured_percent": -2.7}, {"method": "revPBE", "program": "our DFT code", "qualified_as": {"magnetic order": "undecided"}, "values": {"magnetic order": "ferrimagnetic", "spin moment of Mn": 3.1}, "volume_above_measured_percent": 3.3, "vCPU_hours": 5.1, "longest_run": "Our DFT code, revPBE single point (30 atoms, 144 k-points, spin-polarised): 2.4 min on 16 vCPUs (Intel Xeon)"}, {"method": "RPBE", "program": "our DFT code", "qualified_as": {"magnetic order": "undecided"}, "values": {"magnetic order": "ferrimagnetic", "spin moment of Mn": 3.11}, "volume_above_measured_percent": 4.1, "vCPU_hours": 5.9, "longest_run": "Our DFT code, RPBE single point (60 atoms, 72 k-points, spin-polarised): 2.6 min on 16 vCPUs (AMD EPYC)"}], "GGAs with dispersion forces": [{"method": "BEEF-vdW", "program": "VASP 6.6.1", "qualified_as": {"magnetic order": "undecided"}, "values": {"magnetic order": "ferrimagnetic", "spin moment of Mn": 3.14}, "volume_above_measured_percent": 2.9}, {"method": "optB86b-vdW", "program": "VASP 6.6.1", "values": {"magnetic order": "ferrimagnetic", "spin moment of Mn": 3.05}, "volume_above_measured_percent": -0.7}, {"method": "PBE+D3", "program": "our DFT code", "qualified_as": {"magnetic order": "undecided"}, "values": {"magnetic order": "antiferromagnetic", "spin moment of Mn": 3.04}, "volume_above_measured_percent": -0.7, "vCPU_hours": 6.0, "longest_run": "Our DFT code, PBE+D3 single point with band energies (30 atoms, 144 k-points, bands at 210 k-points, spin-polarised): 3.9 min on 16 vCPUs (Intel Xeon)"}, {"method": "rev-vdW-DF2", "program": "VASP 6.6.1", "values": {"magnetic order": "ferrimagnetic", "spin moment of Mn": 3.04}, "volume_above_measured_percent": -0.7}, {"method": "revPBE+D3", "program": "our DFT code", "qualified_as": {"magnetic order": "undecided"}, "values": {"magnetic order": "antiferromagnetic", "spin moment of Mn": 3.06}, "volume_above_measured_percent": -0.2, "vCPU_hours": 6.3, "longest_run": "Our DFT code, revPBE+D3 single point with band energies (30 atoms, 144 k-points, bands at 210 k-points, spin-polarised): 4.9 min on 16 vCPUs (Intel Xeon)"}, {"method": "rVV10", "program": "VASP 6.6.1", "qualified_as": {"magnetic order": "undecided"}, "values": {"magnetic order": "antiferromagnetic", "spin moment of Mn": 3.03}, "volume_above_measured_percent": 2.0}, {"method": "vdW-DF2", "program": "VASP 6.6.1", "qualified_as": {"magnetic order": "undecided"}, "values": {"magnetic order": "antiferromagnetic", "spin moment of Mn": 3.08}, "volume_above_measured_percent": 6.0}, {"method": "vdW-DF3-opt2", "program": "VASP 6.6.1", "qualified_as": {"magnetic order": "undecided"}, "values": {"magnetic order": "antiferromagnetic", "spin moment of Mn": 3.03}, "volume_above_measured_percent": -1.1}], "meta-GGAs": [{"method": "LAK", "program": "VASP 6.6.1", "qualified_as": {"magnetic order": "undecided"}, "values": {"magnetic order": "ferrimagnetic", "spin moment of Mn": 3.25}, "volume_above_measured_percent": 2.6}, {"method": "MS2", "program": "VASP 6.6.1", "qualified_as": {"magnetic order": "undecided"}, "values": {"magnetic order": "antiferromagnetic", "spin moment of Mn": 3.09}, "volume_above_measured_percent": -0.9}, {"method": "revTPSS", "program": "VASP 6.6.1", "qualified_as": {"magnetic order": "undecided"}, "values": {"magnetic order": "ferrimagnetic", "spin moment of Mn": 3.08}, "volume_above_measured_percent": -0.1}, {"method": "r²SCAN", "program": "our DFT code", "qualified_as": {"magnetic order": "undecided"}, "values": {"magnetic order": "ferrimagnetic", "spin moment of Mn": 3.17}, "volume_above_measured_percent": -0.5, "vCPU_hours": 5.1, "longest_run": "Our DFT code, r²SCAN single point (60 atoms, 72 k-points, spin-polarised): 9.3 min on 4 vCPUs (Intel Xeon Platinum 8124M)"}, {"method": "r²SCAN", "program": "VASP 6.6.1", "qualified_as": {"magnetic order": "undecided"}, "values": {"magnetic order": "ferrimagnetic", "spin moment of Mn": 3.18}, "volume_above_measured_percent": -0.3}, {"method": "r²SCAN", "program": "ABINIT 10.8.3", "qualified_as": {"magnetic order": "undecided"}, "values": {"magnetic order": "ferrimagnetic", "spin moment of Mn": 3.16}, "volume_above_measured_percent": -0.3}, {"method": "r²SCAN+D3", "program": "our DFT code", "qualified_as": {"magnetic order": "undecided"}, "values": {"magnetic order": "ferrimagnetic", "spin moment of Mn": 3.17}, "volume_above_measured_percent": -1.2, "vCPU_hours": 7.2, "longest_run": "Our DFT code, r²SCAN+D3 single point (60 atoms, 72 k-points, spin-polarised): 2.2 min on 16 vCPUs (Intel Xeon)"}, {"method": "r²SCAN+D4", "program": "our DFT code", "qualified_as": {"magnetic order": "undecided"}, "values": {"magnetic order": "ferrimagnetic", "spin moment of Mn": 3.17}, "volume_above_measured_percent": -1.1, "vCPU_hours": 5.7, "longest_run": "Our DFT code, r²SCAN+D4 single point (60 atoms, 54 k-points, spin-polarised, light settings): 2.7 min on 16 vCPUs (Intel Xeon)"}, {"method": "r²SCAN+rVV10", "program": "our DFT code", "qualified_as": {"magnetic order": "undecided"}, "values": {"magnetic order": "ferrimagnetic", "spin moment of Mn": 3.16}, "volume_above_measured_percent": -1.3, "vCPU_hours": 6.3, "longest_run": "Our DFT code, r²SCAN+rVV10 single point with band energies (30 atoms, 144 k-points, bands at 107 k-points, spin-polarised): 2.3 min on 16 vCPUs (Intel Xeon)"}, {"method": "SCAN", "program": "VASP 6.6.1", "qualified_as": {"magnetic order": "undecided"}, "values": {"magnetic order": "ferrimagnetic", "spin moment of Mn": 3.13}, "volume_above_measured_percent": -1.1}], "functionals with a Hubbard U": [{"method": "PBE+U", "program": "our DFT code", "qualified_as": {"magnetic order": "undecided"}, "values": {"magnetic order": "ferromagnetic", "spin moment of Mn": 3.39}, "volume_above_measured_percent": 3.8, "vCPU_hours": 13, "longest_run": "Our DFT code, PBE+U single point with band energies (30 atoms, 384 k-points, bands at 190 k-points, spin-polarised): 9.2 min on 16 vCPUs (Intel Xeon)"}, {"method": "r²SCAN+U", "program": "our DFT code", "qualified_as": {"magnetic order": "undecided"}, "values": {"magnetic order": "ferrimagnetic", "spin moment of Mn": 3.27}, "volume_above_measured_percent": 0.3, "vCPU_hours": 8.2, "longest_run": "Our DFT code, r²SCAN+U single point (30 atoms, 320 k-points, spin-polarised): 3.9 min on 16 vCPUs (AMD EPYC)"}, {"method": "PBEsol with its own U and V", "program": "our DFT code", "structure_from": "r²SCAN+U", "calculation": "linear response for U and V", "magnetic_order_of_its_ground_state": "ferrimagnetic, undecided", "values": {"spin moment of Mn": 3.33}, "vCPU_hours": 12, "longest_run": "Our DFT code, PBEsol+U+V self-consistent Hubbard parameters by DFPT with ground states and bands (30 atoms, 4 k-points, 3-point q-mesh, spin-polarised): 12 min on 60 vCPUs (AMD EPYC)"}, {"method": "r²SCAN with its own U and V", "program": "our DFT code", "structure_from": "r²SCAN+U", "calculation": "linear response for U and V in r²SCAN", "magnetic_order_of_its_ground_state": "ferrimagnetic, undecided", "values": {"spin moment of Mn": 3.4}, "vCPU_hours": 93, "longest_run": "Our DFT code, r²SCAN+U+V self-consistent Hubbard parameters by finite-difference linear response in the cell and a supercell, with ground states and bands (240 atoms, 1 k-point, spin-polarised): 93 min on 60 vCPUs (AMD EPYC)"}], "hybrid functionals": [{"method": "B3LYP", "program": "our DFT code", "qualified_as": {"magnetic order": "undecided"}, "values": {"magnetic order": "ferrimagnetic", "spin moment of Mn": 3.22}, "volume_above_measured_percent": 1.9, "vCPU_hours": 20, "longest_run": "Our DFT code, r²SCAN single point (60 atoms, 72 k-points, spin-polarised): 9.3 min on 4 vCPUs (Intel Xeon Platinum 8124M)"}, {"method": "HSE06", "program": "our DFT code", "qualified_as": {"magnetic order": "undecided"}, "values": {"magnetic order": "ferrimagnetic", "spin moment of Mn": 3.24}, "volume_above_measured_percent": -0.6, "vCPU_hours": 18, "longest_run": "Our DFT code, r²SCAN single point (60 atoms, 72 k-points, spin-polarised): 9.3 min on 4 vCPUs (Intel Xeon Platinum 8124M)"}, {"method": "HSE06+D3", "program": "our DFT code", "qualified_as": {"magnetic order": "undecided"}, "values": {"magnetic order": "ferrimagnetic", "spin moment of Mn": 3.22}, "volume_above_measured_percent": -2.6, "vCPU_hours": 17, "longest_run": "Our DFT code, HSE06+D3 single point (30 atoms, 32 k-points, spin-polarised): 5.4 min on 32 vCPUs (Intel Xeon)"}, {"method": "HSEsol", "program": "our DFT code", "qualified_as": {"magnetic order": "undecided"}, "values": {"magnetic order": "ferrimagnetic", "spin moment of Mn": 3.2}, "volume_above_measured_percent": -3.1, "vCPU_hours": 23, "longest_run": "Our DFT code, HSEsol relaxation (30 atoms, 32 k-points, spin-polarised, 5 steps): 10 min on 32 vCPUs (AMD EPYC)"}, {"method": "PBE0", "program": "our DFT code", "qualified_as": {"magnetic order": "undecided"}, "values": {"magnetic order": "ferrimagnetic", "spin moment of Mn": 3.24}, "volume_above_measured_percent": -0.7, "vCPU_hours": 17, "longest_run": "Our DFT code, r²SCAN single point (60 atoms, 72 k-points, spin-polarised): 9.3 min on 4 vCPUs (Intel Xeon Platinum 8124M)"}, {"method": "r²SCAN0", "program": "our DFT code", "qualified_as": {"magnetic order": "undecided"}, "values": {"magnetic order": "ferrimagnetic", "spin moment of Mn": 3.28}, "volume_above_measured_percent": -1.5, "vCPU_hours": 17, "longest_run": "Our DFT code, r²SCAN single point (60 atoms, 72 k-points, spin-polarised): 9.3 min on 4 vCPUs (Intel Xeon Platinum 8124M)"}, {"method": "r²SCANh", "program": "our DFT code", "qualified_as": {"magnetic order": "undecided"}, "values": {"magnetic order": "ferrimagnetic", "spin moment of Mn": 3.23}, "volume_above_measured_percent": -0.8, "vCPU_hours": 14, "longest_run": "Our DFT code, r²SCAN single point (60 atoms, 72 k-points, spin-polarised): 9.3 min on 4 vCPUs (Intel Xeon Platinum 8124M)"}]}, "without_a_value": [{"methods": ["AM05 in VASP"], "why": "Our set-up doesn't run it."}, {"methods": ["optB88-vdW in VASP"], "why": "Our set-up doesn't run it."}, {"methods": ["vdW-DF-cx in VASP"], "why": "It gave no result. The electrons did not reach self-consistency."}, {"methods": ["r²SCAN-L in VASP"], "why": "Our set-up doesn't run it."}, {"methods": ["OFR2 in VASP"], "why": "Our set-up doesn't run it."}], "notes_on_the_results": {"notes_on_several_methods": [{"methods": ["PBEsol in VASP 6.6.1", "revPBE", "RPBE", "BEEF-vdW", "optB86b-vdW", "rev-vdW-DF2", "LAK", "revTPSS", "r²SCAN", "r²SCAN+D3", "r²SCAN+D4", "r²SCAN+rVV10", "SCAN", "r²SCAN+U", "PBEsol with its own U and V", "r²SCAN with its own U and V", "B3LYP", "HSE06", "HSE06+D3", "HSEsol", "PBE0", "r²SCAN0", "r²SCANh"], "note": "Its ground state is ferrimagnetic by opposed spins, unequal in size or number, on sites that are all alike in the starting structure."}]}}